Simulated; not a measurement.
{"formula": "CaCuP2O7", "space_group": "P2_1/c", "property": "cell", "units": {"volume": "Å³ per atom", "a": "Å", "b": "Å", "c": "Å", "β": "degrees"}, "notes": ["The measured volume is a single paper's, mostly at room temperature, and other papers' can differ from it by 1 or 2%.", "A calculated cell leaves out zero-point and thermal expansion, unless its method names them.", "The starting structure is a measured one from the Crystallography Open Database, with 44 atoms in the primitive cell.", "The ground states with a U are in r²SCAN+U (U = 3 eV on Cu).", "Each ground state has the lowest of a few collinear magnetic orders, which needn't be the real crystal's.", "The measured cell has been carried to the calculated one's setting, which needn't be its paper's.", "A method without structure_from relaxed the crystal itself. Its time sums all of its runs on this crystal, with any search of magnetic orders. A method with structure_from starts from that ground state, whose runs its time leaves out, and so does one with relaxed_again_from, which then relaxes the crystal by its own method. Runs on elements and free atoms, which many crystals share, are mostly left out too. Machines differ, so like runs' times can differ severalfold. K-points are counted before symmetry."], "measured": [{"quantity": "volume", "value": 11.77, "conditions": "at an unlisted temperature", "source": "Riou and Goreaud, Acta Crystallographica C, 1990; COD 1001428"}, {"quantity": "a", "value": 5.21, "conditions": "at an unlisted temperature", "source": "Riou and Goreaud, Acta Crystallographica C, 1990; COD 1001428"}, {"quantity": "b", "value": 8.057, "conditions": "at an unlisted temperature", "source": "Riou and Goreaud, Acta Crystallographica C, 1990; COD 1001428"}, {"quantity": "c", "value": 13.285, "conditions": "at an unlisted temperature", "source": "Riou and Goreaud, Acta Crystallographica C, 1990; COD 1001428"}, {"quantity": "β", "value": 111.73, "conditions": "at an unlisted temperature", "source": "Riou and Goreaud, Acta Crystallographica C, 1990; COD 1001428"}], "calculated": {"the local density approximation": [{"method": "LDA", "program": "dft", "values": {"volume": 11.2, "a": 5.155, "b": 7.905, "c": 13.01, "β": 111.67}, "minus_measured": {"volume": -0.57, "a": -0.055, "b": -0.152, "c": -0.275, "β": -0.06}, "volume_above_measured_percent": -4.9, "magnetic_order": "antiferromagnetic", "vCPU_hours": 3.8, "longest_run": "LDA single point with band energies (44 atoms, 105 k-points, bands at 173 k-points, spin-polarised): 3.5 min on 16 vCPUs (Intel Xeon)"}], "GGAs": [{"method": "BLYP", "program": "dft", "values": {"volume": 12.78, "a": 5.359, "b": 8.231, "c": 13.623, "β": 110.61}, "minus_measured": {"volume": 1.01, "a": 0.149, "b": 0.174, "c": 0.338, "β": -1.12}, "volume_above_measured_percent": 8.6, "magnetic_order": "antiferromagnetic", "vCPU_hours": 3.6, "longest_run": "BLYP single point (44 atoms, 72 k-points, spin-polarised): 1.9 min on 16 vCPUs (Intel Xeon)"}, {"method": "PBE", "program": "dft", "values": {"volume": 12.32, "a": 5.311, "b": 8.147, "c": 13.444, "β": 111.22}, "minus_measured": {"volume": 0.55, "a": 0.101, "b": 0.09, "c": 0.159, "β": -0.51}, "volume_above_measured_percent": 4.7, "magnetic_order": "antiferromagnetic", "vCPU_hours": 3.3, "longest_run": "PBE relaxation (44 atoms, 36 k-points, spin-polarised, 7 steps): 92 s on 16 vCPUs (AMD EPYC)"}, {"method": "PBEsol", "program": "dft", "values": {"volume": 11.73, "a": 5.232, "b": 8.021, "c": 13.218, "β": 111.48}, "minus_measured": {"volume": -0.04, "a": 0.022, "b": -0.036, "c": -0.067, "β": -0.25}, "volume_above_measured_percent": -0.4, "magnetic_order": "antiferromagnetic", "vCPU_hours": 4.0, "longest_run": "PBEsol single point with band energies (44 atoms, 72 k-points, bands at 154 k-points, spin-polarised): 2.4 min on 16 vCPUs (AMD EPYC)"}, {"method": "revPBE", "program": "dft", "values": {"volume": 12.84, "a": 5.38, "b": 8.234, "c": 13.634, "β": 110.68}, "minus_measured": {"volume": 1.07, "a": 0.17, "b": 0.177, "c": 0.349, "β": -1.05}, "volume_above_measured_percent": 9.1, "magnetic_order": "antiferromagnetic", "vCPU_hours": 4.3, "longest_run": "revPBE single point with band energies (44 atoms, 72 k-points, bands at 156 k-points, spin-polarised): 4.0 min on 16 vCPUs (Intel Xeon)"}, {"method": "RPBE", "program": "dft", "values": {"volume": 12.99, "a": 5.4, "b": 8.262, "c": 13.689, "β": 110.6}, "minus_measured": {"volume": 1.22, "a": 0.19, "b": 0.205, "c": 0.404, "β": -1.13}, "volume_above_measured_percent": 10.4, "magnetic_order": "antiferromagnetic", "vCPU_hours": 3.2, "longest_run": "RPBE single point with band energies (44 atoms, 72 k-points, bands at 156 k-points, spin-polarised): 88 s on 16 vCPUs (AMD EPYC)"}], "GGAs with dispersion forces": [{"method": "PBE+D3", "program": "dft", "values": {"volume": 11.83, "a": 5.249, "b": 8.063, "c": 13.268, "β": 112.02}, "minus_measured": {"volume": 0.06, "a": 0.039, "b": 0.006, "c": -0.017, "β": 0.29}, "volume_above_measured_percent": 0.5, "magnetic_order": "antiferromagnetic", "vCPU_hours": 4.3, "longest_run": "PBE+D3 single point with band energies (44 atoms, 72 k-points, bands at 128 k-points, spin-polarised): 2.9 min on 16 vCPUs (AMD EPYC)"}, {"method": "revPBE+D3", "program": "dft", "values": {"volume": 11.8, "a": 5.254, "b": 8.059, "c": 13.258, "β": 112.39}, "minus_measured": {"volume": 0.03, "a": 0.044, "b": 0.002, "c": -0.027, "β": 0.66}, "volume_above_measured_percent": 0.2, "magnetic_order": "antiferromagnetic", "vCPU_hours": 4.3, "longest_run": "revPBE+D3 single point with band energies (44 atoms, 72 k-points, bands at 92 k-points, spin-polarised): 3.4 min on 16 vCPUs (AMD EPYC)"}], "meta-GGAs": [{"method": "r²SCAN", "program": "dft", "values": {"volume": 11.77, "a": 5.233, "b": 8.035, "c": 13.256, "β": 111.72}, "minus_measured": {"volume": 0.0, "a": 0.023, "b": -0.022, "c": -0.029, "β": -0.01}, "volume_above_measured_percent": -0.1, "magnetic_order": "antiferromagnetic", "vCPU_hours": 3.4, "longest_run": "r²SCAN single point with band energies (44 atoms, 72 k-points, bands at 79 k-points, spin-polarised): 2.2 min on 16 vCPUs (Intel Xeon)"}, {"method": "r²SCAN+D3", "program": "dft", "values": {"volume": 11.57, "a": 5.205, "b": 8.001, "c": 13.184, "β": 112.02}, "minus_measured": {"volume": -0.2, "a": -0.005, "b": -0.056, "c": -0.101, "β": 0.29}, "volume_above_measured_percent": -1.8, "magnetic_order": "antiferromagnetic", "vCPU_hours": 3.0, "longest_run": "r²SCAN+D3 single point with band energies (44 atoms, 105 k-points, bands at 52 k-points, spin-polarised): 2.0 min on 16 vCPUs (Intel Xeon)"}, {"method": "r²SCAN+D4", "program": "dft", "values": {"volume": 11.6, "a": 5.209, "b": 8.007, "c": 13.195, "β": 111.97}, "minus_measured": {"volume": -0.17, "a": -0.001, "b": -0.05, "c": -0.09, "β": 0.24}, "volume_above_measured_percent": -1.5, "magnetic_order": "antiferromagnetic", "vCPU_hours": 4.2, "longest_run": "r²SCAN+D4 single point (44 atoms, 72 k-points, spin-polarised): 5.3 min on 16 vCPUs (Intel Xeon)"}, {"method": "r²SCAN+rVV10", "program": "dft", "values": {"volume": 11.56, "a": 5.204, "b": 7.998, "c": 13.184, "β": 112.08}, "minus_measured": {"volume": -0.21, "a": -0.006, "b": -0.059, "c": -0.101, "β": 0.35}, "volume_above_measured_percent": -1.8, "magnetic_order": "antiferromagnetic", "vCPU_hours": 3.7, "longest_run": "r²SCAN+rVV10 single point (44 atoms, 105 k-points, spin-polarised): 2.9 min on 16 vCPUs (AMD EPYC)"}], "functionals with a Hubbard U": [{"method": "r²SCAN+U", "program": "dft", "values": {"volume": 11.78, "a": 5.225, "b": 8.044, "c": 13.274, "β": 111.66}, "minus_measured": {"volume": 0.01, "a": 0.015, "b": -0.013, "c": -0.011, "β": -0.07}, "volume_above_measured_percent": 0.1, "magnetic_order": "antiferromagnetic, undecided", "vCPU_hours": 4.4, "longest_run": "r²SCAN+U search for the lowest filling of the orbitals (44 atoms, 6 k-points, spin-polarised, light settings): 5.5 min on 4 vCPUs (AMD EPYC)"}], "hybrid functionals": [{"method": "B3LYP", "program": "dft", "values": {"volume": 12.34, "a": 5.289, "b": 8.143, "c": 13.475, "β": 110.66}, "minus_measured": {"volume": 0.57, "a": 0.079, "b": 0.086, "c": 0.19, "β": -1.07}, "volume_above_measured_percent": 4.8, "magnetic_order": "antiferromagnetic, undecided", "vCPU_hours": 19, "longest_run": "B3LYP single point (44 atoms, 18 k-points, spin-polarised): 15 min on 32 vCPUs (Intel Xeon)"}, {"method": "HSE06", "program": "dft", "values": {"volume": 11.99, "a": 5.246, "b": 8.079, "c": 13.345, "β": 111.09}, "minus_measured": {"volume": 0.22, "a": 0.036, "b": 0.022, "c": 0.06, "β": -0.64}, "volume_above_measured_percent": 1.9, "magnetic_order": "antiferromagnetic, undecided", "vCPU_hours": 15, "longest_run": "PBEsol+U search for the lowest filling of the orbitals (44 atoms, 6 k-points, spin-polarised, light settings): 6.6 min on 4 vCPUs (Intel Xeon)"}, {"method": "HSE06+D3", "program": "dft", "values": {"volume": 11.51, "a": 5.182, "b": 8.003, "c": 13.161, "β": 111.87}, "minus_measured": {"volume": -0.26, "a": -0.028, "b": -0.054, "c": -0.124, "β": 0.14}, "volume_above_measured_percent": -2.2, "magnetic_order": "antiferromagnetic, undecided", "vCPU_hours": 20, "longest_run": "HSE06+D3 single point (44 atoms, 18 k-points, spin-polarised): 13 min on 32 vCPUs (AMD EPYC)"}, {"method": "HSEsol", "program": "dft", "values": {"volume": 11.59, "a": 5.191, "b": 7.995, "c": 13.178, "β": 111.23}, "minus_measured": {"volume": -0.18, "a": -0.019, "b": -0.062, "c": -0.107, "β": -0.5}, "volume_above_measured_percent": -1.6, "magnetic_order": "antiferromagnetic, undecided", "vCPU_hours": 62, "longest_run": "HSEsol relaxation (44 atoms, 18 k-points, spin-polarised, 8 steps): 42 min on 32 vCPUs (AMD EPYC)"}, {"method": "PBE0", "program": "dft", "values": {"volume": 11.97, "a": 5.244, "b": 8.075, "c": 13.337, "β": 111.1}, "minus_measured": {"volume": 0.2, "a": 0.034, "b": 0.018, "c": 0.052, "β": -0.63}, "volume_above_measured_percent": 1.7, "magnetic_order": "antiferromagnetic, undecided", "vCPU_hours": 15, "longest_run": "PBE0 single point (44 atoms, 18 k-points, spin-polarised): 8.3 min on 32 vCPUs (AMD EPYC)"}, {"method": "r²SCAN0", "program": "dft", "values": {"volume": 11.66, "a": 5.198, "b": 8.018, "c": 13.226, "β": 111.51}, "minus_measured": {"volume": -0.11, "a": -0.012, "b": -0.039, "c": -0.059, "β": -0.22}, "volume_above_measured_percent": -1.0, "magnetic_order": "antiferromagnetic, undecided", "vCPU_hours": 17, "longest_run": "r²SCAN0 single point (44 atoms, 18 k-points, spin-polarised): 8.0 min on 32 vCPUs (AMD EPYC)"}, {"method": "r²SCANh", "program": "dft", "values": {"volume": 11.72, "a": 5.218, "b": 8.028, "c": 13.242, "β": 111.63}, "minus_measured": {"volume": -0.05, "a": 0.008, "b": -0.029, "c": -0.043, "β": -0.1}, "volume_above_measured_percent": -0.5, "magnetic_order": "antiferromagnetic, undecided", "vCPU_hours": 13, "longest_run": "PBEsol+U search for the lowest filling of the orbitals (44 atoms, 6 k-points, spin-polarised, light settings): 6.6 min on 4 vCPUs (Intel Xeon)"}]}}